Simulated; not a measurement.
{"formula": "Y3Ga5O12", "space_group": "Ia-3d", "property": "cell", "units": {"volume": "Å³ per atom", "a": "Å"}, "notes": ["The measured volume is a single paper's, mostly at room temperature, and other papers' can differ from it by 1 or 2%.", "A calculated cell leaves out zero-point and thermal expansion, unless its method names them.", "The starting structure is a measured one from the Crystallography Open Database, with 80 atoms in the primitive cell.", "A method without structure_from relaxed the crystal itself. Its time sums all of its runs on this crystal, with any search of magnetic orders. A method with structure_from starts from that ground state, whose runs its time leaves out, and so does one with relaxed_again_from, which then relaxes the crystal by its own method. Runs on elements and free atoms, which many crystals share, are mostly left out too. Machines differ, so like runs' times can differ severalfold. K-points are counted before symmetry."], "measured": [{"quantity": "volume", "value": 11.55, "conditions": "at an unlisted temperature", "source": "Nakatsuka et al., Acta Crystallographica B, 1995; COD 2101373"}, {"quantity": "a", "value": 12.273, "conditions": "at an unlisted temperature", "source": "Nakatsuka et al., Acta Crystallographica B, 1995; COD 2101373"}], "calculated": {"the local density approximation": [{"method": "LDA", "program": "our DFT code", "values": {"volume": 11.17, "a": 12.136}, "minus_measured": {"volume": -0.38, "a": -0.137}, "volume_above_measured_percent": -3.3, "vCPU_hours": 0.77, "longest_run": "Our DFT code, LDA relaxation (80 atoms, 3×3×3 k-mesh, 5 steps): 94 s on 16 vCPUs (AMD EPYC)"}], "GGAs": [{"method": "BLYP", "program": "our DFT code", "values": {"volume": 12.3, "a": 12.531}, "minus_measured": {"volume": 0.75, "a": 0.258}, "volume_above_measured_percent": 6.5, "vCPU_hours": 0.74, "longest_run": "Our DFT code, BLYP relaxation (80 atoms, 3×3×3 k-mesh, 8 steps): 74 s on 16 vCPUs (AMD EPYC)"}, {"method": "PBE", "program": "VASP 6.6.1", "values": {"volume": 11.98, "a": 12.421}, "minus_measured": {"volume": 0.43, "a": 0.148}, "volume_above_measured_percent": 3.7}, {"method": "PBE", "program": "our DFT code", "values": {"volume": 11.95, "a": 12.412}, "minus_measured": {"volume": 0.4, "a": 0.139}, "volume_above_measured_percent": 3.4, "vCPU_hours": 0.56, "longest_run": "Our DFT code, PBE relaxation (80 atoms, 3×3×3 k-mesh, 5 steps): 63 s on 16 vCPUs (AMD EPYC)"}, {"method": "PBEsol", "program": "our DFT code", "values": {"volume": 11.52, "a": 12.26}, "minus_measured": {"volume": -0.03, "a": -0.013}, "volume_above_measured_percent": -0.3, "vCPU_hours": 0.63, "longest_run": "Our DFT code, PBEsol relaxation (80 atoms, 3×3×3 k-mesh, 6 steps): 54 s on 16 vCPUs (AMD EPYC)"}, {"method": "PBEsol", "program": "VASP 6.6.1", "values": {"volume": 11.55, "a": 12.272}, "minus_measured": {"volume": 0.0, "a": -0.001}, "volume_above_measured_percent": 0.0}, {"method": "revPBE", "program": "our DFT code", "values": {"volume": 12.19, "a": 12.495}, "minus_measured": {"volume": 0.64, "a": 0.222}, "volume_above_measured_percent": 5.5, "vCPU_hours": 0.88, "longest_run": "Our DFT code, revPBE single point (80 atoms, 3×3×3 k-mesh, spin-polarised): 91 s on 16 vCPUs (Intel Xeon)"}, {"method": "RPBE", "program": "our DFT code", "values": {"volume": 12.29, "a": 12.527}, "minus_measured": {"volume": 0.74, "a": 0.254}, "volume_above_measured_percent": 6.3, "vCPU_hours": 0.58, "longest_run": "Our DFT code, RPBE relaxation (80 atoms, 3×3×3 k-mesh, 6 steps): 53 s on 16 vCPUs (AMD EPYC)"}, {"method": "PBEsol, at 300 K with vibrations, on the crystal relaxed again in that", "program": "Our DFT code; the learned potential PET-OMAD; the learned potential PET-MAD; the learned potential PET-OMat", "relaxed_again_from": "r²SCAN", "calculation": "quasi-harmonic phonons", "notes": ["Learned potentials only chose its wavevectors and screened its stability."], "values": {"volume": 11.65}, "details": {"volume": "and 11.52 without them"}, "minus_measured": {"volume": 0.1}, "vCPU_hours": 9.2, "longest_run": "Our DFT code, PBEsol single point (160 atoms, 8 k-points): 2.6 min on 16 vCPUs (AMD EPYC)"}], "GGAs with dispersion forces": [{"method": "BEEF-vdW", "program": "VASP 6.6.1", "values": {"volume": 12.09, "a": 12.46}, "minus_measured": {"volume": 0.54, "a": 0.187}, "volume_above_measured_percent": 4.6}, {"method": "optB86b-vdW", "program": "VASP 6.6.1", "values": {"volume": 11.73, "a": 12.334}, "minus_measured": {"volume": 0.18, "a": 0.061}, "volume_above_measured_percent": 1.5}, {"method": "PBE+D3", "program": "our DFT code", "values": {"volume": 11.73, "a": 12.335}, "minus_measured": {"volume": 0.18, "a": 0.062}, "volume_above_measured_percent": 1.5, "vCPU_hours": 0.52, "longest_run": "Our DFT code, PBE+D3 relaxation (80 atoms, 3×3×3 k-mesh, 5 steps): 43 s on 16 vCPUs (AMD EPYC)"}, {"method": "rev-vdW-DF2", "program": "VASP 6.6.1", "values": {"volume": 11.76, "a": 12.346}, "minus_measured": {"volume": 0.21, "a": 0.073}, "volume_above_measured_percent": 1.8}, {"method": "revPBE+D3", "program": "our DFT code", "values": {"volume": 11.75, "a": 12.34}, "minus_measured": {"volume": 0.2, "a": 0.067}, "volume_above_measured_percent": 1.7, "vCPU_hours": 0.59, "longest_run": "Our DFT code, revPBE+D3 relaxation (80 atoms, 3×3×3 k-mesh, 6 steps): 52 s on 16 vCPUs (AMD EPYC)"}, {"method": "rVV10", "program": "VASP 6.6.1", "values": {"volume": 12.08, "a": 12.457}, "minus_measured": {"volume": 0.53, "a": 0.184}, "volume_above_measured_percent": 4.6}, {"method": "vdW-DF-cx", "program": "VASP 6.6.1", "values": {"volume": 11.61, "a": 12.292}, "minus_measured": {"volume": 0.06, "a": 0.019}, "volume_above_measured_percent": 0.5}, {"method": "vdW-DF2", "program": "VASP 6.6.1", "values": {"volume": 12.54, "a": 12.614}, "minus_measured": {"volume": 0.99, "a": 0.341}, "volume_above_measured_percent": 8.6}, {"method": "vdW-DF3-opt2", "program": "VASP 6.6.1", "values": {"volume": 11.71, "a": 12.329}, "minus_measured": {"volume": 0.16, "a": 0.056}, "volume_above_measured_percent": 1.4}], "meta-GGAs": [{"method": "LAK", "program": "VASP 6.6.1", "values": {"volume": 11.9, "a": 12.393}, "minus_measured": {"volume": 0.35, "a": 0.12}, "volume_above_measured_percent": 3.0}, {"method": "MS2", "program": "VASP 6.6.1", "values": {"volume": 11.62, "a": 12.296}, "minus_measured": {"volume": 0.07, "a": 0.023}, "volume_above_measured_percent": 0.6}, {"method": "revTPSS", "program": "VASP 6.6.1", "values": {"volume": 11.76, "a": 12.345}, "minus_measured": {"volume": 0.21, "a": 0.072}, "volume_above_measured_percent": 1.8}, {"method": "r²SCAN", "program": "our DFT code", "values": {"volume": 11.58, "a": 12.282}, "minus_measured": {"volume": 0.03, "a": 0.009}, "volume_above_measured_percent": 0.2, "vCPU_hours": 0.25, "H100_GPU_hours": 0.0044, "longest_run": "Our DFT code, r²SCAN single point with band energies (80 atoms, 3×3×3 k-mesh, bands at 2 k-points): 82 s on 4 vCPUs (Intel Xeon 6975P-C)"}, {"method": "r²SCAN", "program": "VASP 6.6.1", "values": {"volume": 11.62, "a": 12.297}, "minus_measured": {"volume": 0.07, "a": 0.024}, "volume_above_measured_percent": 0.6}, {"method": "r²SCAN", "program": "ABINIT 10.8.3", "values": {"volume": 11.59, "a": 12.285}, "minus_measured": {"volume": 0.04, "a": 0.012}, "volume_above_measured_percent": 0.3}, {"method": "r²SCAN+D3", "program": "our DFT code", "values": {"volume": 11.48, "a": 12.248}, "minus_measured": {"volume": -0.07, "a": -0.025}, "volume_above_measured_percent": -0.6, "vCPU_hours": 0.63, "longest_run": "Our DFT code, r²SCAN+D3 relaxation (80 atoms, 3×3×3 k-mesh, 5 steps): 54 s on 16 vCPUs (AMD EPYC)"}, {"method": "r²SCAN+D4", "program": "our DFT code", "values": {"volume": 11.49, "a": 12.25}, "minus_measured": {"volume": -0.06, "a": -0.023}, "volume_above_measured_percent": -0.6, "vCPU_hours": 0.83, "longest_run": "Our DFT code, r²SCAN+D4 single point (80 atoms, 3×3×3 k-mesh, spin-polarised): 78 s on 16 vCPUs (Intel Xeon)"}, {"method": "r²SCAN+rVV10", "program": "our DFT code", "values": {"volume": 11.49, "a": 12.25}, "minus_measured": {"volume": -0.06, "a": -0.023}, "volume_above_measured_percent": -0.6, "vCPU_hours": 0.95, "longest_run": "Our DFT code, r²SCAN+rVV10 single point (80 atoms, 3×3×3 k-mesh, spin-polarised): 71 s on 16 vCPUs (Intel Xeon)"}, {"method": "SCAN", "program": "VASP 6.6.1", "values": {"volume": 11.57, "a": 12.277}, "minus_measured": {"volume": 0.02, "a": 0.004}, "volume_above_measured_percent": 0.1}, {"method": "r²SCAN, at 300 K with vibrations", "program": "Our DFT code; the learned potential PET-OMAD; the learned potential PET-MAD; the learned potential PET-OMat", "structure_from": "r²SCAN", "calculation": "quasi-harmonic phonons", "notes": ["Learned potentials only chose its wavevectors and screened its stability."], "values": {"volume": 11.7}, "details": {"volume": "and 11.58 without them"}, "minus_measured": {"volume": 0.15}, "vCPU_hours": 13, "longest_run": "Our DFT code, r²SCAN single point (160 atoms, 8 k-points): 4.7 min on 16 vCPUs (AMD EPYC)"}], "hybrid functionals": [{"method": "B3LYP", "program": "our DFT code", "values": {"volume": 11.87, "a": 12.385}, "minus_measured": {"volume": 0.32, "a": 0.112}, "volume_above_measured_percent": 2.8, "vCPU_hours": 13, "H100_GPU_hours": 0.0044, "longest_run": "Our DFT code, B3LYP relaxation (80 atoms, 2×2×2 k-mesh, 5 steps): 21 min on 32 vCPUs (AMD EPYC)"}, {"method": "HSE06", "program": "our DFT code", "values": {"volume": 11.56, "a": 12.276}, "minus_measured": {"volume": 0.01, "a": 0.003}, "volume_above_measured_percent": 0.1, "vCPU_hours": 9.7, "H100_GPU_hours": 0.0044, "longest_run": "Our DFT code, HSE06 relaxation (80 atoms, 2×2×2 k-mesh, 4 steps): 13 min on 32 vCPUs (Intel Xeon)"}, {"method": "HSE06", "program": "VASP 6.6.1", "values": {"volume": 11.59, "a": 12.286}, "minus_measured": {"volume": 0.04, "a": 0.013}, "volume_above_measured_percent": 0.3}, {"method": "HSE06+D3", "program": "our DFT code", "values": {"volume": 11.32, "a": 12.188}, "minus_measured": {"volume": -0.23, "a": -0.085}, "volume_above_measured_percent": -2.1, "vCPU_hours": 6.1, "longest_run": "Our DFT code, HSE06+D3 relaxation (80 atoms, 2×2×2 k-mesh, 4 steps): 6.9 min on 32 vCPUs (AMD EPYC)"}, {"method": "HSEsol", "program": "our DFT code", "values": {"volume": 11.28, "a": 12.175}, "minus_measured": {"volume": -0.27, "a": -0.098}, "volume_above_measured_percent": -2.4, "vCPU_hours": 11, "H100_GPU_hours": 0.0044, "longest_run": "Our DFT code, HSEsol relaxation (80 atoms, 2×2×2 k-mesh, 5 steps): 18 min on 32 vCPUs (Intel Xeon)"}, {"method": "PBE0", "program": "our DFT code", "values": {"volume": 11.56, "a": 12.274}, "minus_measured": {"volume": 0.01, "a": 0.001}, "volume_above_measured_percent": 0.0, "vCPU_hours": 8.7, "H100_GPU_hours": 0.0044, "longest_run": "Our DFT code, PBE0 relaxation (80 atoms, 2×2×2 k-mesh, 4 steps): 12 min on 32 vCPUs (Intel Xeon)"}, {"method": "r²SCAN0", "program": "our DFT code", "values": {"volume": 11.37, "a": 12.208}, "minus_measured": {"volume": -0.18, "a": -0.065}, "volume_above_measured_percent": -1.6, "vCPU_hours": 9.6, "H100_GPU_hours": 0.0044, "longest_run": "Our DFT code, r²SCAN0 relaxation (80 atoms, 2×2×2 k-mesh, 4 steps): 15 min on 32 vCPUs (Intel Xeon)"}, {"method": "r²SCANh", "program": "our DFT code", "values": {"volume": 11.49, "a": 12.251}, "minus_measured": {"volume": -0.06, "a": -0.022}, "volume_above_measured_percent": -0.5, "vCPU_hours": 6.3, "H100_GPU_hours": 0.0044, "longest_run": "Our DFT code, r²SCANh relaxation (80 atoms, 2×2×2 k-mesh, 4 steps): 8.2 min on 32 vCPUs (AMD EPYC)"}]}, "without_a_value": [{"methods": ["AM05 in VASP"], "why": "Our set-up doesn't run it."}, {"methods": ["optB88-vdW in VASP"], "why": "Our set-up doesn't run it."}, {"methods": ["r²SCAN-L in VASP"], "why": "Our set-up doesn't run it."}, {"methods": ["OFR2 in VASP"], "why": "Our set-up doesn't run it."}, {"methods": ["AFQMC on the volume, on r²SCAN in our DFT code"], "why": "Our set-up doesn't run it: Its cell has over 168 electrons to be walked, which is too many for the memory that a run is given here."}]}